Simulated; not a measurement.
{"formula": "TiSe2", "space_group": "P-3m1", "property": "stiffness", "units": {"elastic constant C₁₁": "GPa", "elastic constant C₁₂": "GPa", "elastic constant C₃₃": "GPa", "elastic constant C₄₄": "GPa"}, "notes": ["The starting structure is a measured one from the Crystallography Open Database, with 3 atoms in the primitive cell.", "A method without structure_from relaxed the crystal itself. Its time sums all of its runs on this crystal, with any search of magnetic orders. A method with structure_from starts from that ground state, whose runs its time leaves out, and so does one with relaxed_again_from, which then relaxes the crystal by its own method. Runs on elements and free atoms, which many crystals share, are mostly left out too. Machines differ, so like runs' times can differ severalfold. K-points are counted before symmetry."], "caution": "Some of these results are doubtful; see the notes after them.", "measured": [{"quantity": "elastic constant C₁₁", "value": 120, "source": "quoted by Mora-Fonz et al., Journal of Materials Chemistry A, 2020"}, {"quantity": "elastic constant C₁₂", "value": 42, "source": "quoted by Mora-Fonz et al., Journal of Materials Chemistry A, 2020"}, {"quantity": "elastic constant C₃₃", "value": 39, "source": "quoted by Mora-Fonz et al., Journal of Materials Chemistry A, 2020"}, {"quantity": "elastic constant C₄₄", "value": 14.3, "source": "quoted by Mora-Fonz et al., Journal of Materials Chemistry A, 2020"}], "calculated": {"the local density approximation": [{"method": "LDA", "program": "our DFT code", "structure_from": "LDA", "calculation": "small strains", "values": {"elastic constant C₁₁": 127, "elastic constant C₁₂": 30.0, "elastic constant C₃₃": 65.3, "elastic constant C₄₄": 22.7}, "minus_measured": {"elastic constant C₁₁": 7, "elastic constant C₁₂": -12.0, "elastic constant C₃₃": 26.3, "elastic constant C₄₄": 8.4}, "vCPU_hours": 0.59, "longest_run": "Our DFT code, LDA relaxation in a fixed cell for the elastic constants (3 atoms, 5,733 k-points, 4 steps): 43 s on 16 vCPUs (AMD EPYC)"}], "GGAs": [{"method": "AM05", "program": "VASP 6.6.1", "structure_from": "AM05", "calculation": "small strains", "values": {"elastic constant C₁₁": 102, "elastic constant C₁₂": 20.8, "elastic constant C₃₃": 9.1, "elastic constant C₄₄": 6.4}, "minus_measured": {"elastic constant C₁₁": -18, "elastic constant C₁₂": -21.2, "elastic constant C₃₃": -29.9, "elastic constant C₄₄": -7.9}}, {"method": "BLYP", "program": "our DFT code", "structure_from": "BLYP", "calculation": "small strains", "qualified_as": {"elastic constant C₁₁": "from a calculation that gave no moduli", "elastic constant C₁₂": "from a calculation that gave no moduli", "elastic constant C₃₃": "from a calculation that gave no moduli", "elastic constant C₄₄": "from a calculation that gave no moduli"}, "caution": "Some of these results are doubtful; see the notes after them.", "values": {"elastic constant C₁₁": 52.3, "elastic constant C₁₂": 11.5, "elastic constant C₃₃": 0.0, "elastic constant C₄₄": 0.0}, "vCPU_hours": 0.77, "longest_run": "Our DFT code, BLYP relaxation in a fixed cell for the elastic constants (3 atoms, 2,800 k-points, cell with vacuum, 4 steps): 53 s on 16 vCPUs (AMD EPYC)"}, {"method": "PBE", "program": "our DFT code", "structure_from": "PBE", "calculation": "small strains", "values": {"elastic constant C₁₁": 91.7, "elastic constant C₁₂": 19.3, "elastic constant C₃₃": 4.6, "elastic constant C₄₄": 2.1}, "minus_measured": {"elastic constant C₁₁": -28.3, "elastic constant C₁₂": -22.7, "elastic constant C₃₃": -34.4, "elastic constant C₄₄": -12.2}, "vCPU_hours": 0.56, "longest_run": "Our DFT code, PBE relaxation in a fixed cell for the elastic constants (3 atoms, 4,851 k-points, 5 steps): 46 s on 16 vCPUs (Intel Xeon)"}, {"method": "PBEsol", "program": "our DFT code", "structure_from": "PBEsol", "calculation": "small strains", "values": {"elastic constant C₁₁": 115, "elastic constant C₁₂": 25.7, "elastic constant C₃₃": 36.8, "elastic constant C₄₄": 16.3}, "minus_measured": {"elastic constant C₁₁": -5, "elastic constant C₁₂": -16.3, "elastic constant C₃₃": -2.2, "elastic constant C₄₄": 2.0}, "vCPU_hours": 0.47, "longest_run": "Our DFT code, PBEsol relaxation in a fixed cell for the elastic constants (3 atoms, 5,733 k-points, 4 steps): 30 s on 16 vCPUs (AMD EPYC)"}, {"method": "revPBE", "program": "our DFT code", "structure_from": "revPBE", "calculation": "small strains", "qualified_as": {"elastic constant C₁₁": "from a calculation that gave no moduli", "elastic constant C₁₂": "from a calculation that gave no moduli", "elastic constant C₃₃": "from a calculation that gave no moduli", "elastic constant C₄₄": "from a calculation that gave no moduli"}, "caution": "Some of these results are doubtful; see the notes after them.", "values": {"elastic constant C₁₁": 64.9, "elastic constant C₁₂": 13.4, "elastic constant C₃₃": 0.3, "elastic constant C₄₄": 0.0}, "vCPU_hours": 0.92, "longest_run": "Our DFT code, revPBE relaxation in a fixed cell for the elastic constants (3 atoms, 3,528 k-points, 4 steps): 92 s on 16 vCPUs (AMD EPYC)"}, {"method": "RPBE", "program": "our DFT code", "structure_from": "RPBE", "calculation": "small strains", "qualified_as": {"elastic constant C₁₁": "from a calculation that gave no moduli", "elastic constant C₁₂": "from a calculation that gave no moduli", "elastic constant C₃₃": "from a calculation that gave no moduli", "elastic constant C₄₄": "from a calculation that gave no moduli"}, "caution": "Some of these results are doubtful; see the notes after them.", "values": {"elastic constant C₁₁": 70.5, "elastic constant C₁₂": 14.7, "elastic constant C₃₃": 1.4, "elastic constant C₄₄": 0.0}, "vCPU_hours": 0.44, "longest_run": "Our DFT code, RPBE relaxation in a fixed cell for the elastic constants (3 atoms, 3,969 k-points, 5 steps): 29 s on 16 vCPUs (AMD EPYC)"}], "GGAs with dispersion forces": [{"method": "BEEF-vdW", "program": "VASP 6.6.1", "structure_from": "BEEF-vdW", "calculation": "small strains", "values": {"elastic constant C₁₁": 92.1, "elastic constant C₁₂": 18.1, "elastic constant C₃₃": 9.9, "elastic constant C₄₄": 4.0}, "minus_measured": {"elastic constant C₁₁": -27.9, "elastic constant C₁₂": -23.9, "elastic constant C₃₃": -29.1, "elastic constant C₄₄": -10.3}}, {"method": "optB86b-vdW", "program": "VASP 6.6.1", "structure_from": "optB86b-vdW", "calculation": "small strains", "values": {"elastic constant C₁₁": 113, "elastic constant C₁₂": 25.4, "elastic constant C₃₃": 42.8, "elastic constant C₄₄": 16.7}, "minus_measured": {"elastic constant C₁₁": -7, "elastic constant C₁₂": -16.6, "elastic constant C₃₃": 3.8, "elastic constant C₄₄": 2.4}}, {"method": "optB88-vdW", "program": "VASP 6.6.1", "structure_from": "optB88-vdW", "calculation": "small strains", "values": {"elastic constant C₁₁": 110, "elastic constant C₁₂": 25.3, "elastic constant C₃₃": 39.1, "elastic constant C₄₄": 13.6}, "minus_measured": {"elastic constant C₁₁": -10, "elastic constant C₁₂": -16.7, "elastic constant C₃₃": 0.1, "elastic constant C₄₄": -0.7}}, {"method": "PBE+D3", "program": "our DFT code", "structure_from": "PBE+D3", "calculation": "small strains", "values": {"elastic constant C₁₁": 118, "elastic constant C₁₂": 25.9, "elastic constant C₃₃": 57.9, "elastic constant C₄₄": 21.6}, "minus_measured": {"elastic constant C₁₁": -2, "elastic constant C₁₂": -16.1, "elastic constant C₃₃": 18.9, "elastic constant C₄₄": 7.3}, "vCPU_hours": 0.72, "longest_run": "Our DFT code, PBE+D3 relaxation in a fixed cell for the elastic constants (3 atoms, 5,733 k-points, 5 steps): 69 s on 16 vCPUs (AMD EPYC)"}, {"method": "rev-vdW-DF2", "program": "VASP 6.6.1", "structure_from": "rev-vdW-DF2", "calculation": "small strains", "values": {"elastic constant C₁₁": 113, "elastic constant C₁₂": 25.2, "elastic constant C₃₃": 44.0, "elastic constant C₄₄": 17.0}, "minus_measured": {"elastic constant C₁₁": -7, "elastic constant C₁₂": -16.8, "elastic constant C₃₃": 5.0, "elastic constant C₄₄": 2.7}}, {"method": "revPBE+D3", "program": "our DFT code", "structure_from": "revPBE+D3", "calculation": "small strains", "values": {"elastic constant C₁₁": 125, "elastic constant C₁₂": 26.2, "elastic constant C₃₃": 87.4, "elastic constant C₄₄": 31.6}, "minus_measured": {"elastic constant C₁₁": 5, "elastic constant C₁₂": -15.8, "elastic constant C₃₃": 48.4, "elastic constant C₄₄": 17.3}, "vCPU_hours": 0.7, "longest_run": "Our DFT code, revPBE+D3 relaxation in a fixed cell for the elastic constants (3 atoms, 5,733 k-points, 4 steps): 51 s on 16 vCPUs (AMD EPYC)"}, {"method": "rVV10", "program": "VASP 6.6.1", "structure_from": "rVV10", "calculation": "small strains", "values": {"elastic constant C₁₁": 106, "elastic constant C₁₂": 26.4, "elastic constant C₃₃": 45.6, "elastic constant C₄₄": 13.4}, "minus_measured": {"elastic constant C₁₁": -14, "elastic constant C₁₂": -15.6, "elastic constant C₃₃": 6.6, "elastic constant C₄₄": -0.9}}, {"method": "vdW-DF-cx", "program": "VASP 6.6.1", "structure_from": "vdW-DF-cx", "calculation": "small strains", "values": {"elastic constant C₁₁": 117, "elastic constant C₁₂": 26.2, "elastic constant C₃₃": 49.0, "elastic constant C₄₄": 19.8}, "minus_measured": {"elastic constant C₁₁": -3, "elastic constant C₁₂": -15.8, "elastic constant C₃₃": 10.0, "elastic constant C₄₄": 5.5}}, {"method": "vdW-DF2", "program": "VASP 6.6.1", "structure_from": "vdW-DF2", "calculation": "small strains", "values": {"elastic constant C₁₁": 94.9, "elastic constant C₁₂": 23.0, "elastic constant C₃₃": 30.4, "elastic constant C₄₄": 6.8}, "minus_measured": {"elastic constant C₁₁": -25.1, "elastic constant C₁₂": -19.0, "elastic constant C₃₃": -8.6, "elastic constant C₄₄": -7.5}}, {"method": "vdW-DF3-opt2", "program": "VASP 6.6.1", "structure_from": "vdW-DF3-opt2", "calculation": "small strains", "values": {"elastic constant C₁₁": 115, "elastic constant C₁₂": 26.1, "elastic constant C₃₃": 48.2, "elastic constant C₄₄": 18.4}, "minus_measured": {"elastic constant C₁₁": -5, "elastic constant C₁₂": -15.9, "elastic constant C₃₃": 9.2, "elastic constant C₄₄": 4.1}}], "meta-GGAs": [{"method": "LAK", "program": "VASP 6.6.1", "structure_from": "LAK", "calculation": "small strains", "values": {"elastic constant C₁₁": 111, "elastic constant C₁₂": 25.0, "elastic constant C₃₃": 28.4, "elastic constant C₄₄": 6.5}, "minus_measured": {"elastic constant C₁₁": -9, "elastic constant C₁₂": -17.0, "elastic constant C₃₃": -10.6, "elastic constant C₄₄": -7.8}}, {"method": "MS2", "program": "VASP 6.6.1", "structure_from": "MS2", "calculation": "small strains", "values": {"elastic constant C₁₁": 103, "elastic constant C₁₂": 20.0, "elastic constant C₃₃": 15.4, "elastic constant C₄₄": 6.9}, "minus_measured": {"elastic constant C₁₁": -17, "elastic constant C₁₂": -22.0, "elastic constant C₃₃": -23.6, "elastic constant C₄₄": -7.4}}, {"method": "OFR2", "program": "VASP 6.6.1", "structure_from": "OFR2", "calculation": "small strains", "values": {"elastic constant C₁₁": 114, "elastic constant C₁₂": 25.8, "elastic constant C₃₃": 30.4, "elastic constant C₄₄": 11.3}, "minus_measured": {"elastic constant C₁₁": -6, "elastic constant C₁₂": -16.2, "elastic constant C₃₃": -8.6, "elastic constant C₄₄": -3.0}}, {"method": "revTPSS", "program": "VASP 6.6.1", "structure_from": "revTPSS", "calculation": "small strains", "values": {"elastic constant C₁₁": 109, "elastic constant C₁₂": 21.0, "elastic constant C₃₃": 23.1, "elastic constant C₄₄": 12.4}, "minus_measured": {"elastic constant C₁₁": -11, "elastic constant C₁₂": -21.0, "elastic constant C₃₃": -15.9, "elastic constant C₄₄": -1.9}}, {"method": "r²SCAN", "program": "our DFT code", "structure_from": "r²SCAN", "calculation": "small strains", "values": {"elastic constant C₁₁": 112, "elastic constant C₁₂": 24.6, "elastic constant C₃₃": 21.5, "elastic constant C₄₄": 7.4}, "minus_measured": {"elastic constant C₁₁": -8, "elastic constant C₁₂": -17.4, "elastic constant C₃₃": -17.5, "elastic constant C₄₄": -6.9}, "vCPU_hours": 1.6, "longest_run": "Our DFT code, r²SCAN relaxation in a fixed cell for the elastic constants (3 atoms, 5,292 k-points, 4 steps): 2.4 min on 16 vCPUs (AMD EPYC)"}, {"method": "r²SCAN", "program": "VASP 6.6.1", "structure_from": "r²SCAN", "calculation": "small strains", "values": {"elastic constant C₁₁": 112, "elastic constant C₁₂": 24.6, "elastic constant C₃₃": 21.8, "elastic constant C₄₄": 7.4}, "minus_measured": {"elastic constant C₁₁": -8, "elastic constant C₁₂": -17.4, "elastic constant C₃₃": -17.2, "elastic constant C₄₄": -6.9}}, {"method": "r²SCAN+D3", "program": "our DFT code", "structure_from": "r²SCAN+D3", "calculation": "small strains", "values": {"elastic constant C₁₁": 121, "elastic constant C₁₂": 26.7, "elastic constant C₃₃": 41.6, "elastic constant C₄₄": 14.6}, "minus_measured": {"elastic constant C₁₁": 1, "elastic constant C₁₂": -15.3, "elastic constant C₃₃": 2.6, "elastic constant C₄₄": 0.3}, "vCPU_hours": 1.7, "longest_run": "Our DFT code, r²SCAN+D3 relaxation in a fixed cell for the elastic constants (3 atoms, 5,292 k-points, 5 steps): 2.9 min on 16 vCPUs (Intel Xeon)"}, {"method": "r²SCAN+D4", "program": "our DFT code", "structure_from": "r²SCAN+D4", "calculation": "small strains", "values": {"elastic constant C₁₁": 117, "elastic constant C₁₂": 26.1, "elastic constant C₃₃": 34.1, "elastic constant C₄₄": 11.4}, "minus_measured": {"elastic constant C₁₁": -3, "elastic constant C₁₂": -15.9, "elastic constant C₃₃": -4.9, "elastic constant C₄₄": -2.9}, "vCPU_hours": 1.6, "longest_run": "Our DFT code, r²SCAN+D4 relaxation in a fixed cell for the elastic constants (3 atoms, 5,292 k-points, 4 steps): 3.2 min on 16 vCPUs (AMD EPYC)"}, {"method": "r²SCAN+rVV10", "program": "our DFT code", "structure_from": "r²SCAN+rVV10", "calculation": "small strains", "values": {"elastic constant C₁₁": 120, "elastic constant C₁₂": 27.0, "elastic constant C₃₃": 39.2, "elastic constant C₄₄": 13.7}, "minus_measured": {"elastic constant C₁₁": 0, "elastic constant C₁₂": -15.0, "elastic constant C₃₃": 0.2, "elastic constant C₄₄": -0.6}, "vCPU_hours": 1.3, "longest_run": "Our DFT code, r²SCAN+rVV10 relaxation in a fixed cell for the elastic constants (3 atoms, 5,292 k-points, 4 steps): 83 s on 16 vCPUs (AMD EPYC)"}, {"method": "SCAN", "program": "VASP 6.6.1", "structure_from": "SCAN", "calculation": "small strains", "values": {"elastic constant C₁₁": 112, "elastic constant C₁₂": 24.1, "elastic constant C₃₃": 26.1, "elastic constant C₄₄": 8.2}, "minus_measured": {"elastic constant C₁₁": -8, "elastic constant C₁₂": -17.9, "elastic constant C₃₃": -12.9, "elastic constant C₄₄": -6.1}}], "hybrid functionals": [{"method": "B3LYP", "program": "our DFT code", "structure_from": "B3LYP", "calculation": "small strains in a hybrid", "qualified_as": {"elastic constant C₁₁": "from a calculation that gave no moduli", "elastic constant C₁₂": "from a calculation that gave no moduli", "elastic constant C₃₃": "from a calculation that gave no moduli", "elastic constant C₄₄": "from a calculation that gave no moduli"}, "caution": "Some of these results are doubtful; see the notes after them.", "values": {"elastic constant C₁₁": 79.4, "elastic constant C₁₂": 15.8, "elastic constant C₃₃": 0.2, "elastic constant C₄₄": 0.0}, "vCPU_hours": 3.7, "longest_run": "Our DFT code, B3LYP relaxation in a fixed cell for the elastic constants (3 atoms, 243 k-points, 5 steps): 3.7 min on 16 vCPUs (Intel Xeon)", "notes_on_the_results": {"notes": ["Our DFT code strained the relaxed crystal in B3LYP. Its stresses aren't corrected for its coarse k-mesh, since r²SCAN may not hold this insulator's state."]}}, {"method": "HSE06+D3", "program": "our DFT code", "structure_from": "HSE06+D3", "calculation": "small strains in HSE06", "notes": ["Our DFT code strained the relaxed crystal in HSE06+D3. Its stresses are corrected for a coarse k-mesh by runs of r²SCAN+rVV10."], "caution": "Some of these results are doubtful; see the notes after them.", "values": {"elastic constant C₁₁": 130, "elastic constant C₁₂": 26.9, "elastic constant C₃₃": 57.9, "elastic constant C₄₄": 26.5}, "minus_measured": {"elastic constant C₁₁": 10, "elastic constant C₁₂": -15.1, "elastic constant C₃₃": 18.9, "elastic constant C₄₄": 12.2}, "vCPU_hours": 4.7, "longest_run": "Our DFT code, HSE06+D3 relaxation in a fixed cell for the elastic constants (3 atoms, 450 k-points, 3 steps): 3.0 min on 16 vCPUs (Intel Xeon)", "notes_on_the_results": {"notes": ["r²SCAN has next to no gap there, so that correction is rough.", "With 576 k-points on the coarse mesh in place of 450, the bulk and shear moduli are 47.0 and 36.1 GPa, and single strains' stiffnesses move by up to 11%."]}}, {"method": "HSEsol", "program": "our DFT code", "structure_from": "HSEsol", "calculation": "small strains in a hybrid", "notes": ["Our DFT code strained the relaxed crystal in HSEsol. Its stresses are corrected for a coarse k-mesh by runs of r²SCAN.", "Those differ slightly, which adds to the error of any difference between the runs, and can by itself fail a check."], "caution": "Some of these results are doubtful; see the notes after them.", "values": {"elastic constant C₁₁": 119, "elastic constant C₁₂": 24.9, "elastic constant C₃₃": 28.2, "elastic constant C₄₄": 10.9}, "minus_measured": {"elastic constant C₁₁": -1, "elastic constant C₁₂": -17.1, "elastic constant C₃₃": -10.8, "elastic constant C₄₄": -3.4}, "vCPU_hours": 7.4, "longest_run": "Our DFT code, HSEsol relaxation in a fixed cell for the elastic constants (3 atoms, 375 k-points, 3 steps): 3.9 min on 16 vCPUs (Intel Xeon)", "notes_on_the_results": {"notes": ["r²SCAN has next to no gap there, so that correction is rough.", "With 576 k-points on the coarse mesh in place of 375, the bulk and shear moduli are 31.0 and 23.8 GPa, and single strains' stiffnesses move by up to 7%."]}}, {"method": "PBE0", "program": "our DFT code", "structure_from": "PBE0", "calculation": "small strains in a hybrid", "notes": ["Our DFT code strained the relaxed crystal in PBE0. Its stresses aren't corrected for its coarse k-mesh, since r²SCAN may not hold this insulator's state."], "values": {"elastic constant C₁₁": 115, "elastic constant C₁₂": 23.2, "elastic constant C₃₃": 4.1, "elastic constant C₄₄": 2.2}, "minus_measured": {"elastic constant C₁₁": -5, "elastic constant C₁₂": -18.8, "elastic constant C₃₃": -34.9, "elastic constant C₄₄": -12.1}, "vCPU_hours": 0.83, "longest_run": "Our DFT code, PBE0 relaxation in a fixed cell for the elastic constants (3 atoms, 375 k-points, 3 steps): 77 s on 16 vCPUs (Intel Xeon)"}, {"method": "r²SCAN0", "program": "our DFT code", "structure_from": "r²SCAN0", "calculation": "small strains in a hybrid", "caution": "Some of these results are doubtful; see the notes after them.", "values": {"elastic constant C₁₁": 129, "elastic constant C₁₂": 25.9, "elastic constant C₃₃": 17.5, "elastic constant C₄₄": 6.7}, "minus_measured": {"elastic constant C₁₁": 9, "elastic constant C₁₂": -16.1, "elastic constant C₃₃": -21.5, "elastic constant C₄₄": -7.6}, "vCPU_hours": 0.57, "longest_run": "Our DFT code, r²SCAN0 relaxation in a fixed cell for the elastic constants (3 atoms, 375 k-points, 3 steps): 33 s on 16 vCPUs (AMD EPYC)", "notes_on_the_results": {"notes": ["Our DFT code strained the relaxed crystal in r²SCAN0. Its stresses aren't corrected for its coarse k-mesh, since r²SCAN may not hold this insulator's state."]}}, {"method": "r²SCANh", "program": "our DFT code", "structure_from": "r²SCANh", "calculation": "small strains in a hybrid", "notes": ["Our DFT code strained the relaxed crystal in r²SCANh. Its stresses are corrected for a coarse k-mesh by runs of r²SCAN.", "With unscreened exchange a metal's shear constants may be further off.", "Those differ slightly, which adds to the error of any difference between the runs, and can by itself fail a check."], "caution": "Some of these results are doubtful; see the notes after them.", "values": {"elastic constant C₁₁": 111, "elastic constant C₁₂": 24.5, "elastic constant C₃₃": 22.7, "elastic constant C₄₄": 7.1}, "minus_measured": {"elastic constant C₁₁": -9, "elastic constant C₁₂": -17.5, "elastic constant C₃₃": -16.3, "elastic constant C₄₄": -7.2}, "vCPU_hours": 5.4, "longest_run": "Our DFT code, r²SCANh relaxation in a fixed cell for the elastic constants (3 atoms, 375 k-points, 4 steps): 4.0 min on 16 vCPUs (AMD EPYC)", "notes_on_the_results": {"notes": ["r²SCAN has next to no gap there, so that correction is rough.", "With 576 k-points on the coarse mesh in place of 375, the bulk and shear moduli are 27.2 and 19.8 GPa, and single strains' stiffnesses move by up to 7%."]}}]}, "notes_on_the_results": {"notes_on_several_methods": [{"methods": ["BLYP", "revPBE", "RPBE", "B3LYP"], "note": "Its relaxation moved far from the starting structure, so its bonding may differ from the real crystal's."}, {"methods": ["BLYP", "revPBE", "RPBE", "B3LYP"], "note": "Its layers, chains or molecules are all but unbound in this functional, so its volume probably depends on where the relaxation stopped."}]}}